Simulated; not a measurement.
{"formula": "TmPt3", "space_group": "Pm-3m", "property": "cell", "units": {"volume": "Å³ per atom", "a": "Å"}, "notes": ["The measured volume is a single paper's, mostly at room temperature, and other papers' can differ from it by 1 or 2%.", "A calculated cell leaves out zero-point and thermal expansion, unless its method names them.", "The starting structure is a measured one from the Crystallography Open Database, with 4 atoms in the primitive cell.", "Our PAW files hold the 4f electrons of Tm in the core, as those of a trivalent ion, so its 4f moments and levels are left out unless a method treats that shell by name.", "Each ground state has the lowest of a few collinear magnetic orders, which needn't be the real crystal's.", "A method without structure_from relaxed the crystal itself. Its time sums all of its runs on this crystal, with any search of magnetic orders. A method with structure_from starts from that ground state, whose runs its time leaves out, and so does one with relaxed_again_from, which then relaxes the crystal by its own method. Runs on elements and free atoms, which many crystals share, are mostly left out too. Machines differ, so like runs' times can differ severalfold. K-points are counted before symmetry."], "measured": [{"quantity": "volume", "value": 16.48, "conditions": "at an unlisted temperature", "source": "Erdmann and Keller, Journal of Solid State Chemistry 7, 40, 1973; COD 1523571"}, {"quantity": "a", "value": 4.04, "conditions": "at an unlisted temperature", "source": "Erdmann and Keller, Journal of Solid State Chemistry 7, 40, 1973; COD 1523571"}], "calculated": {"learned potentials": [{"method": "MACE-MPA-0 (a learned potential that was trained on PBE), at its own relaxed structure and not DFT's", "program": "UPET 0.3.1; MACE 0.3.16; ASE 3.30", "calculation": "a look by learned potentials", "values": {"volume": 17.29}, "minus_measured": {"volume": 0.81}, "vCPU_hours": 0.13, "longest_run": "The learned potentials MACE-MPA-0, PET-MAD, PET-OMat and PET-OMATPES, relaxation in each (1 atom): 28 s on 4 vCPUs (AMD EPYC)", "time_is_shared_with": ["PET-OMat"]}, {"method": "PET-OMat (a learned potential that was trained on PBE), at its own relaxed structure and not DFT's", "program": "UPET 0.3.1; MACE 0.3.16; ASE 3.30", "calculation": "a look by learned potentials", "values": {"volume": 17.09}, "minus_measured": {"volume": 0.61}, "vCPU_hours": 0.13, "longest_run": "The learned potentials MACE-MPA-0, PET-MAD, PET-OMat and PET-OMATPES, relaxation in each (1 atom): 28 s on 4 vCPUs (AMD EPYC)", "time_is_shared_with": ["MACE-MPA-0"]}], "the local density approximation": [{"method": "LDA", "program": "our DFT code", "values": {"volume": 15.95, "a": 3.996}, "minus_measured": {"volume": -0.53, "a": -0.044}, "volume_above_measured_percent": -3.3, "magnetic_order": "none", "vCPU_hours": 0.049, "longest_run": "Our DFT code, LDA relaxation (4 atoms, 3,456 k-points, 4 steps): 17 s on 4 vCPUs (AMD EPYC)"}], "GGAs": [{"method": "AM05", "program": "VASP 6.6.1", "values": {"volume": 16.27, "a": 4.022}, "minus_measured": {"volume": -0.21, "a": -0.018}, "volume_above_measured_percent": -1.3, "magnetic_order": "none"}, {"method": "BLYP", "program": "our DFT code", "values": {"volume": 18.14, "a": 4.171}, "minus_measured": {"volume": 1.66, "a": 0.131}, "volume_above_measured_percent": 10.0, "magnetic_order": "none", "vCPU_hours": 0.1, "longest_run": "Our DFT code, BLYP relaxation (4 atoms, 9×9×9 k-mesh, 8 steps): 17 s on 4 vCPUs (AMD EPYC)"}, {"method": "PBE", "program": "VASP 6.6.1", "values": {"volume": 17.1, "a": 4.09}, "minus_measured": {"volume": 0.62, "a": 0.05}, "volume_above_measured_percent": 3.7, "magnetic_order": "none"}, {"method": "PBE", "program": "our DFT code", "values": {"volume": 17.09, "a": 4.089}, "minus_measured": {"volume": 0.61, "a": 0.049}, "volume_above_measured_percent": 3.7, "magnetic_order": "none", "vCPU_hours": 0.032, "longest_run": "Our DFT code, PBE relaxation (4 atoms, 3,456 k-points, 4 steps): 14 s on 4 vCPUs (AMD EPYC)"}, {"method": "PBEsol", "program": "our DFT code", "values": {"volume": 16.34, "a": 4.028}, "minus_measured": {"volume": -0.14, "a": -0.012}, "volume_above_measured_percent": -0.9, "magnetic_order": "none", "vCPU_hours": 0.039, "longest_run": "Our DFT code, PBEsol relaxation (4 atoms, 9×9×9 k-mesh, 8 steps): 16 s on 4 vCPUs (AMD EPYC)"}, {"method": "PBEsol", "program": "VASP 6.6.1", "values": {"volume": 16.36, "a": 4.03}, "minus_measured": {"volume": -0.12, "a": -0.01}, "volume_above_measured_percent": -0.8, "magnetic_order": "none"}, {"method": "revPBE", "program": "our DFT code", "values": {"volume": 17.36, "a": 4.11}, "minus_measured": {"volume": 0.88, "a": 0.07}, "volume_above_measured_percent": 5.3, "magnetic_order": "none", "vCPU_hours": 0.053, "longest_run": "Our DFT code, revPBE relaxation (4 atoms, 3,456 k-points, 4 steps): 18 s on 4 vCPUs (AMD EPYC)"}, {"method": "RPBE", "program": "our DFT code", "values": {"volume": 17.47, "a": 4.119}, "minus_measured": {"volume": 0.99, "a": 0.079}, "volume_above_measured_percent": 6.0, "magnetic_order": "none", "vCPU_hours": 0.037, "longest_run": "Our DFT code, RPBE relaxation (4 atoms, 9×9×9 k-mesh, 8 steps): 16 s on 4 vCPUs (AMD EPYC)"}], "GGAs with dispersion forces": [{"method": "BEEF-vdW", "program": "VASP 6.6.1", "values": {"volume": 17.44, "a": 4.117}, "minus_measured": {"volume": 0.96, "a": 0.077}, "volume_above_measured_percent": 5.8, "magnetic_order": "none"}, {"method": "optB86b-vdW", "program": "VASP 6.6.1", "values": {"volume": 16.74, "a": 4.061}, "minus_measured": {"volume": 0.26, "a": 0.021}, "volume_above_measured_percent": 1.6, "magnetic_order": "none"}, {"method": "optB88-vdW", "program": "VASP 6.6.1", "values": {"volume": 17.13, "a": 4.092}, "minus_measured": {"volume": 0.65, "a": 0.052}, "volume_above_measured_percent": 3.9, "magnetic_order": "none"}, {"method": "PBE+D3", "program": "our DFT code", "values": {"volume": 16.49, "a": 4.041}, "minus_measured": {"volume": 0.01, "a": 0.001}, "volume_above_measured_percent": 0.1, "magnetic_order": "none", "vCPU_hours": 0.036, "longest_run": "Our DFT code, PBE+D3 relaxation (4 atoms, 3,456 k-points, 4 steps): 14 s on 4 vCPUs (AMD EPYC)"}, {"method": "rev-vdW-DF2", "program": "VASP 6.6.1", "values": {"volume": 16.78, "a": 4.064}, "minus_measured": {"volume": 0.3, "a": 0.024}, "volume_above_measured_percent": 1.8, "magnetic_order": "none"}, {"method": "revPBE+D3", "program": "our DFT code", "values": {"volume": 16.25, "a": 4.02}, "minus_measured": {"volume": -0.23, "a": -0.02}, "volume_above_measured_percent": -1.5, "magnetic_order": "none", "vCPU_hours": 0.042, "longest_run": "Our DFT code, revPBE+D3 relaxation (4 atoms, 9×9×9 k-mesh, 7 steps): 16 s on 4 vCPUs (AMD EPYC)"}, {"method": "rVV10", "program": "VASP 6.6.1", "values": {"volume": 17.68, "a": 4.135}, "minus_measured": {"volume": 1.2, "a": 0.095}, "volume_above_measured_percent": 7.2, "magnetic_order": "none"}, {"method": "vdW-DF-cx", "program": "VASP 6.6.1", "values": {"volume": 16.48, "a": 4.04}, "minus_measured": {"volume": 0.0, "a": 0.0}, "volume_above_measured_percent": 0.0, "magnetic_order": "none"}, {"method": "vdW-DF2", "program": "VASP 6.6.1", "values": {"volume": 18.91, "a": 4.229}, "minus_measured": {"volume": 2.43, "a": 0.189}, "volume_above_measured_percent": 14.7, "magnetic_order": "none"}, {"method": "vdW-DF3-opt2", "program": "VASP 6.6.1", "values": {"volume": 16.72, "a": 4.059}, "minus_measured": {"volume": 0.24, "a": 0.019}, "volume_above_measured_percent": 1.4, "magnetic_order": "none"}], "meta-GGAs": [{"method": "LAK", "program": "VASP 6.6.1", "values": {"volume": 17.47, "a": 4.119}, "minus_measured": {"volume": 0.99, "a": 0.079}, "volume_above_measured_percent": 6.0, "magnetic_order": "none"}, {"method": "MS2", "program": "VASP 6.6.1", "values": {"volume": 16.25, "a": 4.021}, "minus_measured": {"volume": -0.23, "a": -0.019}, "volume_above_measured_percent": -1.4, "magnetic_order": "none"}, {"method": "OFR2", "program": "VASP 6.6.1", "values": {"volume": 16.44, "a": 4.037}, "minus_measured": {"volume": -0.04, "a": -0.003}, "volume_above_measured_percent": -0.3, "magnetic_order": "none"}, {"method": "revTPSS", "program": "VASP 6.6.1", "values": {"volume": 16.38, "a": 4.032}, "minus_measured": {"volume": -0.1, "a": -0.008}, "volume_above_measured_percent": -0.6, "magnetic_order": "none"}, {"method": "r²SCAN", "program": "our DFT code", "values": {"volume": 16.68, "a": 4.056}, "minus_measured": {"volume": 0.2, "a": 0.016}, "volume_above_measured_percent": 1.2, "magnetic_order": "none"}, {"method": "r²SCAN", "program": "VASP 6.6.1", "values": {"volume": 16.71, "a": 4.058}, "minus_measured": {"volume": 0.23, "a": 0.018}, "volume_above_measured_percent": 1.4, "magnetic_order": "none"}, {"method": "r²SCAN+D3", "program": "our DFT code", "values": {"volume": 16.42, "a": 4.035}, "minus_measured": {"volume": -0.06, "a": -0.005}, "volume_above_measured_percent": -0.4, "magnetic_order": "none", "vCPU_hours": 0.037, "longest_run": "Our DFT code, r²SCAN+D3 relaxation (4 atoms, 3,456 k-points, 5 steps): 8 s on 4 vCPUs (AMD EPYC)"}, {"method": "r²SCAN+D4", "program": "our DFT code", "values": {"volume": 16.54, "a": 4.044}, "minus_measured": {"volume": 0.06, "a": 0.004}, "volume_above_measured_percent": 0.3, "magnetic_order": "none", "vCPU_hours": 0.038, "longest_run": "Our DFT code, r²SCAN+D4 relaxation (4 atoms, 3,456 k-points, 5 steps): 8 s on 4 vCPUs (AMD EPYC)"}, {"method": "r²SCAN+rVV10", "program": "our DFT code", "values": {"volume": 16.45, "a": 4.037}, "minus_measured": {"volume": -0.03, "a": -0.003}, "volume_above_measured_percent": -0.2, "magnetic_order": "none"}, {"method": "SCAN", "program": "VASP 6.6.1", "values": {"volume": 16.22, "a": 4.018}, "minus_measured": {"volume": -0.26, "a": -0.022}, "volume_above_measured_percent": -1.6, "magnetic_order": "none"}], "hybrid functionals": [{"method": "B3LYP", "program": "our DFT code", "values": {"volume": 17.56, "a": 4.126}, "minus_measured": {"volume": 1.08, "a": 0.086}, "volume_above_measured_percent": 6.5, "magnetic_order": "none", "vCPU_hours": 3.3, "longest_run": "Our DFT code, B3LYP single point (4 atoms, 500 k-points, spin-polarised): 4.4 min on 16 vCPUs (Intel Xeon)"}, {"method": "HSE06", "program": "our DFT code", "values": {"volume": 16.6, "a": 4.049}, "minus_measured": {"volume": 0.12, "a": 0.009}, "volume_above_measured_percent": 0.7, "magnetic_order": "ferromagnetic, too faint to trust", "vCPU_hours": 2.7, "longest_run": "Our DFT code, HSE06 relaxation (4 atoms, 500 k-points, spin-polarised, 4 steps): 4.7 min on 16 vCPUs (Intel Xeon)"}, {"method": "HSE06+D3", "program": "our DFT code", "values": {"volume": 15.83, "a": 3.986}, "minus_measured": {"volume": -0.65, "a": -0.054}, "volume_above_measured_percent": -4.0, "magnetic_order": "ferromagnetic, too faint to trust", "vCPU_hours": 4.0, "longest_run": "Our DFT code, HSE06+D3 relaxation (4 atoms, 500 k-points, spin-polarised, 6 steps): 8.7 min on 16 vCPUs (Intel Xeon)"}, {"method": "HSEsol", "program": "our DFT code", "values": {"volume": 16.14, "a": 4.011}, "minus_measured": {"volume": -0.34, "a": -0.029}, "volume_above_measured_percent": -2.1, "magnetic_order": "ferromagnetic, too faint to trust", "vCPU_hours": 3.3, "longest_run": "Our DFT code, HSEsol relaxation (4 atoms, 500 k-points, spin-polarised, 5 steps): 4.9 min on 16 vCPUs (Intel Xeon)"}, {"method": "PBE0", "program": "our DFT code", "values": {"volume": 16.6, "a": 4.05}, "minus_measured": {"volume": 0.12, "a": 0.01}, "volume_above_measured_percent": 0.7, "magnetic_order": "none, undecided", "vCPU_hours": 25, "longest_run": "Our DFT code, PBE0 single point (4 atoms, 1,372 k-points, spin-polarised): 21 min on 16 vCPUs (Intel Xeon)"}, {"method": "r²SCAN0", "program": "our DFT code", "values": {"volume": 16.4, "a": 4.033}, "minus_measured": {"volume": -0.08, "a": -0.007}, "volume_above_measured_percent": -0.5, "magnetic_order": "none", "vCPU_hours": 1.9, "longest_run": "Our DFT code, r²SCAN0 single point (4 atoms, 500 k-points, spin-polarised): 2.3 min on 16 vCPUs (Intel Xeon)"}, {"method": "r²SCANh", "program": "our DFT code", "values": {"volume": 16.53, "a": 4.043}, "minus_measured": {"volume": 0.05, "a": 0.003}, "volume_above_measured_percent": 0.2, "magnetic_order": "ferromagnetic, too faint to trust", "vCPU_hours": 3.8, "longest_run": "Our DFT code, r²SCANh relaxation (4 atoms, 500 k-points, spin-polarised, 6 steps): 8.4 min on 16 vCPUs (AMD EPYC)"}]}, "without_a_value": [{"methods": ["HSE06 in VASP"], "why": "Our set-up doesn't run it."}, {"methods": ["r²SCAN in ABINIT"], "why": "Our set-up doesn't run it."}, {"methods": ["r²SCAN-L in VASP"], "why": "Our set-up doesn't run it."}]}